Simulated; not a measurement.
{"formula": "Cd4As2I3", "space_group": "Pa-3", "property": "cell", "units": {"volume": "Å³ per atom", "a": "Å"}, "notes": ["The measured volume is a single paper's, mostly at room temperature, and other papers' can differ from it by 1 or 2%.", "A calculated cell leaves out zero-point and thermal expansion, unless its method names them.", "The starting structure is a measured one from the Crystallography Open Database, with 72 atoms in the primitive cell.", "A method without structure_from relaxed the crystal itself. Its time sums all of its runs on this crystal, with any search of magnetic orders. A method with structure_from starts from that ground state, whose runs its time leaves out, and so does one with relaxed_again_from, which then relaxes the crystal by its own method. Runs on elements and free atoms, which many crystals share, are mostly left out too. Machines differ, so like runs' times can differ severalfold. K-points are counted before symmetry."], "measured": [{"quantity": "volume", "value": 30.46, "conditions": "at an unlisted temperature", "source": "Gallay et al., Acta Crystallographica B, 1975; COD 1001624"}, {"quantity": "a", "value": 12.993, "conditions": "at an unlisted temperature", "source": "Gallay et al., Acta Crystallographica B, 1975; COD 1001624"}], "calculated": {"the local density approximation": [{"method": "LDA", "program": "our DFT code", "values": {"volume": 28.97, "a": 12.778}, "minus_measured": {"volume": -1.49, "a": -0.215}, "volume_above_measured_percent": -4.9, "vCPU_hours": 0.88, "longest_run": "Our DFT code, LDA single point (72 atoms, 4 k-points, spin-polarised): 73 s on 4 vCPUs (AMD EPYC)"}], "GGAs": [{"method": "AM05", "program": "VASP 6.6.1", "values": {"volume": 30.95, "a": 13.062}, "minus_measured": {"volume": 0.49, "a": 0.069}, "volume_above_measured_percent": 1.6}, {"method": "BLYP", "program": "our DFT code", "values": {"volume": 35.68, "a": 13.696}, "minus_measured": {"volume": 5.22, "a": 0.703}, "volume_above_measured_percent": 17.1, "vCPU_hours": 1.6, "longest_run": "Our DFT code, BLYP single point with band energies (72 atoms, 3×3×3 k-mesh, bands at 18 k-points): 2.1 min on 16 vCPUs (Intel Xeon)"}, {"method": "PBE", "program": "VASP 6.6.1", "values": {"volume": 32.62, "a": 13.293}, "minus_measured": {"volume": 2.16, "a": 0.3}, "volume_above_measured_percent": 7.1}, {"method": "PBE", "program": "our DFT code", "values": {"volume": 32.62, "a": 13.293}, "minus_measured": {"volume": 2.16, "a": 0.3}, "volume_above_measured_percent": 7.1, "vCPU_hours": 0.55, "longest_run": "Our DFT code, PBE single point with band energies (72 atoms, 4 k-points, bands at 6 k-points): 29 s on 16 vCPUs (AMD EPYC)"}, {"method": "PBEsol", "program": "our DFT code", "values": {"volume": 30.23, "a": 12.96}, "minus_measured": {"volume": -0.23, "a": -0.033}, "volume_above_measured_percent": -0.8, "vCPU_hours": 0.66, "longest_run": "Our DFT code, PBEsol single point with band energies (72 atoms, 4 k-points, bands at 7 k-points): 49 s on 16 vCPUs (Intel Xeon)"}, {"method": "PBEsol", "program": "VASP 6.6.1", "values": {"volume": 30.25, "a": 12.963}, "minus_measured": {"volume": -0.21, "a": -0.03}, "volume_above_measured_percent": -0.7}, {"method": "revPBE", "program": "our DFT code", "values": {"volume": 34.15, "a": 13.497}, "minus_measured": {"volume": 3.69, "a": 0.504}, "volume_above_measured_percent": 12.1, "vCPU_hours": 1.1, "longest_run": "Our DFT code, revPBE single point with band energies (72 atoms, 4 k-points, bands at 24 k-points): 1.9 min on 16 vCPUs (Intel Xeon)"}, {"method": "RPBE", "program": "our DFT code", "values": {"volume": 34.75, "a": 13.576}, "minus_measured": {"volume": 4.29, "a": 0.583}, "volume_above_measured_percent": 14.1, "vCPU_hours": 1.4, "longest_run": "Our DFT code, RPBE single point with band energies (72 atoms, 4 k-points, bands at 24 k-points): 2.5 min on 16 vCPUs (AMD EPYC)"}], "GGAs with dispersion forces": [{"method": "BEEF-vdW", "program": "VASP 6.6.1", "values": {"volume": 33.6, "a": 13.425}, "minus_measured": {"volume": 3.14, "a": 0.432}, "volume_above_measured_percent": 10.3}, {"method": "optB86b-vdW", "program": "VASP 6.6.1", "values": {"volume": 31.0, "a": 13.068}, "minus_measured": {"volume": 0.54, "a": 0.075}, "volume_above_measured_percent": 1.7}, {"method": "optB88-vdW", "program": "VASP 6.6.1", "values": {"volume": 31.75, "a": 13.173}, "minus_measured": {"volume": 1.29, "a": 0.18}, "volume_above_measured_percent": 4.2}, {"method": "PBE+D3", "program": "our DFT code", "values": {"volume": 30.58, "a": 13.01}, "minus_measured": {"volume": 0.12, "a": 0.017}, "volume_above_measured_percent": 0.4, "vCPU_hours": 1.1, "longest_run": "Our DFT code, PBE+D3 single point with band energies (72 atoms, 4 k-points, bands at 25 k-points): 2.0 min on 16 vCPUs (Intel Xeon)"}, {"method": "rev-vdW-DF2", "program": "VASP 6.6.1", "values": {"volume": 31.23, "a": 13.101}, "minus_measured": {"volume": 0.77, "a": 0.108}, "volume_above_measured_percent": 2.5}, {"method": "revPBE+D3", "program": "our DFT code", "values": {"volume": 29.88, "a": 12.91}, "minus_measured": {"volume": -0.58, "a": -0.083}, "volume_above_measured_percent": -1.9, "vCPU_hours": 1.1, "longest_run": "Our DFT code, revPBE+D3 single point (72 atoms, 3×3×3 k-mesh): 67 s on 16 vCPUs (AMD EPYC)"}, {"method": "rVV10", "program": "VASP 6.6.1", "values": {"volume": 32.38, "a": 13.26}, "minus_measured": {"volume": 1.92, "a": 0.267}, "volume_above_measured_percent": 6.3}, {"method": "vdW-DF-cx", "program": "VASP 6.6.1", "values": {"volume": 30.31, "a": 12.971}, "minus_measured": {"volume": -0.15, "a": -0.022}, "volume_above_measured_percent": -0.5}, {"method": "vdW-DF2", "program": "VASP 6.6.1", "values": {"volume": 35.75, "a": 13.704}, "minus_measured": {"volume": 5.29, "a": 0.711}, "volume_above_measured_percent": 17.3}, {"method": "vdW-DF3-opt2", "program": "VASP 6.6.1", "values": {"volume": 30.95, "a": 13.061}, "minus_measured": {"volume": 0.49, "a": 0.068}, "volume_above_measured_percent": 1.6}], "meta-GGAs": [{"method": "LAK", "program": "VASP 6.6.1", "values": {"volume": 33.75, "a": 13.444}, "minus_measured": {"volume": 3.29, "a": 0.451}, "volume_above_measured_percent": 10.8}, {"method": "MS2", "program": "VASP 6.6.1", "values": {"volume": 30.78, "a": 13.038}, "minus_measured": {"volume": 0.32, "a": 0.045}, "volume_above_measured_percent": 1.0}, {"method": "OFR2", "program": "VASP 6.6.1", "values": {"volume": 30.42, "a": 12.987}, "minus_measured": {"volume": -0.04, "a": -0.006}, "volume_above_measured_percent": -0.1}, {"method": "r²SCAN", "program": "our DFT code", "values": {"volume": 31.51, "a": 13.14}, "minus_measured": {"volume": 1.05, "a": 0.147}, "volume_above_measured_percent": 3.4, "vCPU_hours": 0.9, "longest_run": "Our DFT code, r²SCAN single point with band energies (72 atoms, 4 k-points, bands at 6 k-points): 58 s on 16 vCPUs (Intel Xeon)"}, {"method": "r²SCAN", "program": "VASP 6.6.1", "values": {"volume": 31.48, "a": 13.136}, "minus_measured": {"volume": 1.02, "a": 0.143}, "volume_above_measured_percent": 3.3}, {"method": "r²SCAN+D3", "program": "our DFT code", "values": {"volume": 30.72, "a": 13.029}, "minus_measured": {"volume": 0.26, "a": 0.036}, "volume_above_measured_percent": 0.8, "vCPU_hours": 1.2, "longest_run": "Our DFT code, r²SCAN+D3 single point with band energies (72 atoms, 4 k-points, bands at 25 k-points): 85 s on 16 vCPUs (AMD EPYC)"}, {"method": "r²SCAN+D4", "program": "our DFT code", "values": {"volume": 30.94, "a": 13.061}, "minus_measured": {"volume": 0.48, "a": 0.068}, "volume_above_measured_percent": 1.6, "vCPU_hours": 1.3, "longest_run": "Our DFT code, r²SCAN+D4 single point with band energies (72 atoms, 4 k-points, bands at 11 k-points): 86 s on 16 vCPUs (Intel Xeon)"}, {"method": "r²SCAN+rVV10", "program": "our DFT code", "values": {"volume": 30.64, "a": 13.018}, "minus_measured": {"volume": 0.18, "a": 0.025}, "volume_above_measured_percent": 0.6, "vCPU_hours": 1.2, "longest_run": "Our DFT code, r²SCAN+rVV10 single point with band energies (72 atoms, 4 k-points, bands at 25 k-points): 76 s on 16 vCPUs (AMD EPYC)"}, {"method": "SCAN", "program": "VASP 6.6.1", "values": {"volume": 31.16, "a": 13.091}, "minus_measured": {"volume": 0.7, "a": 0.098}, "volume_above_measured_percent": 2.3}], "hybrid functionals": [{"method": "B3LYP", "program": "our DFT code", "values": {"volume": 34.09, "a": 13.489}, "minus_measured": {"volume": 3.63, "a": 0.496}, "volume_above_measured_percent": 11.9, "vCPU_hours": 5.3, "longest_run": "Our DFT code, B3LYP relaxation (72 atoms, 1 k-point, 6 steps): 4.5 min on 32 vCPUs (Intel Xeon)"}, {"method": "HSE06", "program": "our DFT code", "values": {"volume": 31.87, "a": 13.189}, "minus_measured": {"volume": 1.41, "a": 0.196}, "volume_above_measured_percent": 4.6, "vCPU_hours": 4.4, "longest_run": "Our DFT code, HSE06 single point (72 atoms, 4 k-points): 3.1 min on 32 vCPUs (Intel Xeon)"}, {"method": "HSE06+D3", "program": "our DFT code", "values": {"volume": 29.68, "a": 12.881}, "minus_measured": {"volume": -0.78, "a": -0.112}, "volume_above_measured_percent": -2.6, "vCPU_hours": 5.2, "longest_run": "Our DFT code, HSE06 single point with band energies (72 atoms, 4 k-points, bands at 1 k-point): 3.1 min on 32 vCPUs (Intel Xeon)"}, {"method": "HSEsol", "program": "our DFT code", "values": {"volume": 30.33, "a": 12.974}, "minus_measured": {"volume": -0.13, "a": -0.019}, "volume_above_measured_percent": -0.4, "vCPU_hours": 336, "longest_run": "Our DFT code, HSEsol single point with band energies, unfinished (72 atoms, 4 k-points, bands at 1 k-point): 10 h on 32 vCPUs (AMD EPYC)"}, {"method": "PBE0", "program": "our DFT code", "values": {"volume": 31.74, "a": 13.172}, "minus_measured": {"volume": 1.28, "a": 0.179}, "volume_above_measured_percent": 4.2, "vCPU_hours": 3.7, "longest_run": "Our DFT code, r²SCAN relaxation (72 atoms, 3×3×3 k-mesh, 6 steps): 1.9 min on 16 vCPUs (Intel Xeon)"}, {"method": "r²SCAN0", "program": "our DFT code", "values": {"volume": 31.2, "a": 13.096}, "minus_measured": {"volume": 0.74, "a": 0.103}, "volume_above_measured_percent": 2.4, "vCPU_hours": 4.6, "longest_run": "Our DFT code, r²SCAN0 single point (72 atoms, 4 k-points): 2.5 min on 32 vCPUs (AMD EPYC)"}, {"method": "r²SCANh", "program": "our DFT code", "values": {"volume": 31.38, "a": 13.121}, "minus_measured": {"volume": 0.92, "a": 0.128}, "volume_above_measured_percent": 3.0, "vCPU_hours": 4.0, "longest_run": "Our DFT code, r²SCANh relaxation (72 atoms, 1 k-point, 6 steps): 2.5 min on 32 vCPUs (Intel Xeon)"}]}, "without_a_value": [{"methods": ["HSE06 in VASP"], "why": "It gave no result. The cell is over our size limit for HSE06 in VASP, which counts its volume, electrons and k-points."}, {"methods": ["r²SCAN in ABINIT"], "why": "It gave no result. The electrons did not reach self-consistency."}, {"methods": ["revTPSS in VASP", "r²SCAN-L in VASP"], "why": "It gave no result. It was stopped before it finished."}]}